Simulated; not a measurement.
{"formula": "FeSe", "space_group": "P4/nmm", "property": "Sommerfeld coefficient", "units": {"Sommerfeld coefficient": "mJ/(mol K²)"}, "notes": ["A measured coefficient includes the enhancement of the electrons' mass by phonons and by spin fluctuations.", "The measured volume is a single paper's, mostly at room temperature, and other papers' can differ from it by 1 or 2%.", "A value from a ground state's bands leaves out spin–orbit coupling.", "The starting structure is a measured one from the Crystallography Open Database, with 4 atoms in the primitive cell.", "The ground states with a U are in PBE+U (U = 3.5 eV on Fe).", "Each ground state has the lowest of a few collinear magnetic orders, which needn't be the real crystal's.", "A method without structure_from relaxed the crystal itself. Its time sums all of its runs on this crystal, with any search of magnetic orders. A method with structure_from starts from that ground state, whose runs its time leaves out, and so does one with relaxed_again_from, which then relaxes the crystal by its own method. Runs on elements and free atoms, which many crystals share, are mostly left out too. Machines differ, so like runs' times can differ severalfold. K-points are counted before symmetry."], "notes_on_several_methods": [{"methods": ["BLYP's bands alone, averaged over about 0.1 eV", "revPBE's bands alone, averaged over about 0.1 eV", "RPBE's bands alone, averaged over about 0.1 eV", "vdW-DF2's bands alone, averaged over about 0.1 eV", "OFR2's bands alone, averaged over about 0.1 eV"], "note": "The ground state's runs didn't search the filling of the open d or f shell, so a state of lower energy, perhaps with a gap, may have been missed."}], "caution": "Some of these results are doubtful; see the notes after them.", "measured": [{"quantity": "Sommerfeld coefficient", "value": 5.9, "conditions": "roughly, in a field of 14 T, by heat capacity, on a single crystal", "source": "quoted by Terashima et al., arXiv:1405.7749, 2014"}], "calculated": {"GGAs": [{"method": "BLYP's bands alone, averaged over about 0.1 eV", "program": "our DFT code", "qualified_as": {"Sommerfeld coefficient": "in its own antiferromagnetic order"}, "caution": "Some of these results are doubtful; see the notes after them.", "values": {"Sommerfeld coefficient": 0.58}, "minus_measured": {"Sommerfeld coefficient": -5.32}, "volume_above_measured_percent": 132.0, "magnetic_order": "antiferromagnetic", "vCPU_hours": 3.0, "longest_run": "Our DFT code, BLYP relaxation, unconverged (4 atoms, 490 k-points, spin-polarised, 30 steps): 1.9 min on 4 vCPUs (AMD EPYC)", "notes_on_the_results": {"notes": ["Its relaxation moved far from the starting structure, so its bonding may differ from the real crystal's."]}}, {"method": "revPBE's bands alone, averaged over about 0.1 eV", "program": "our DFT code", "qualified_as": {"Sommerfeld coefficient": "in its own antiferromagnetic order"}, "caution": "Some of these results are doubtful; see the notes after them.", "values": {"Sommerfeld coefficient": 0.492}, "minus_measured": {"Sommerfeld coefficient": -5.408}, "volume_above_measured_percent": 54.6, "magnetic_order": "antiferromagnetic", "vCPU_hours": 3.4, "longest_run": "Our DFT code, revPBE relaxation (16 atoms, 108 k-points, spin-polarised, 18 steps): 92 s on 16 vCPUs (AMD EPYC)", "notes_on_the_results": {"notes": ["Its relaxed structure has space group Fmmm, to within 0.1 Å."]}}, {"method": "RPBE's bands alone, averaged over about 0.1 eV", "program": "our DFT code", "qualified_as": {"Sommerfeld coefficient": "in its own antiferromagnetic order"}, "caution": "Some of these results are doubtful; see the notes after them.", "values": {"Sommerfeld coefficient": 0.499}, "minus_measured": {"Sommerfeld coefficient": -5.401}, "volume_above_measured_percent": 42.4, "magnetic_order": "antiferromagnetic", "vCPU_hours": 2.0, "longest_run": "Our DFT code, RPBE relaxation (16 atoms, 108 k-points, spin-polarised, 19 steps): 99 s on 16 vCPUs (AMD EPYC)", "notes_on_the_results": {"notes": ["Its relaxed structure has space group C2/m."]}}], "GGAs with dispersion forces": [{"method": "BEEF-vdW's bands alone, averaged over about 0.1 eV", "program": "VASP 6.6.1", "qualified_as": {"Sommerfeld coefficient": "since those have a gap"}, "values": {"Sommerfeld coefficient": 0.0}, "minus_measured": {"Sommerfeld coefficient": -5.9}, "volume_above_measured_percent": 15.0, "magnetic_order": "antiferromagnetic", "notes_on_the_results": {"notes": ["Its relaxed structure has space group P-1."]}}, {"method": "vdW-DF2's bands alone, averaged over about 0.1 eV", "program": "VASP 6.6.1", "qualified_as": {"Sommerfeld coefficient": "in its own antiferromagnetic order"}, "values": {"Sommerfeld coefficient": 0.45}, "minus_measured": {"Sommerfeld coefficient": -5.45}, "volume_above_measured_percent": 13.8, "magnetic_order": "antiferromagnetic"}], "meta-GGAs": [{"method": "LAK's bands alone, averaged over about 0.1 eV", "program": "VASP 6.6.1", "qualified_as": {"Sommerfeld coefficient": "since those have a gap"}, "values": {"Sommerfeld coefficient": 0.0}, "minus_measured": {"Sommerfeld coefficient": -5.9}, "volume_above_measured_percent": 19.7, "magnetic_order": "antiferromagnetic, undecided"}, {"method": "MS2's bands alone, averaged over about 0.1 eV", "program": "VASP 6.6.1", "qualified_as": {"Sommerfeld coefficient": "since those have a gap"}, "values": {"Sommerfeld coefficient": 0.0}, "minus_measured": {"Sommerfeld coefficient": -5.9}, "volume_above_measured_percent": 9.5, "magnetic_order": "antiferromagnetic"}, {"method": "OFR2's bands alone, averaged over about 0.1 eV", "program": "VASP 6.6.1", "qualified_as": {"Sommerfeld coefficient": "in its own antiferromagnetic order"}, "values": {"Sommerfeld coefficient": 0.794}, "minus_measured": {"Sommerfeld coefficient": -5.106}, "volume_above_measured_percent": 6.6, "magnetic_order": "antiferromagnetic"}, {"method": "r²SCAN's bands alone, averaged over about 0.1 eV", "program": "our DFT code", "qualified_as": {"Sommerfeld coefficient": "since those have a gap"}, "values": {"Sommerfeld coefficient": 0.0}, "minus_measured": {"Sommerfeld coefficient": -5.9}, "volume_above_measured_percent": 13.5, "magnetic_order": "antiferromagnetic", "vCPU_hours": 3.6, "longest_run": "Our DFT code, r²SCAN relaxation (8 atoms, 600 k-points, spin-polarised, 6 steps): 72 s on 16 vCPUs (Intel Xeon)"}, {"method": "r²SCAN's bands alone, averaged over about 0.1 eV", "program": "VASP 6.6.1", "qualified_as": {"Sommerfeld coefficient": "since those have a gap"}, "values": {"Sommerfeld coefficient": 0.0}, "minus_measured": {"Sommerfeld coefficient": -5.9}, "volume_above_measured_percent": 13.4, "magnetic_order": "antiferromagnetic"}, {"method": "r²SCAN+D3's bands alone, averaged over about 0.1 eV", "program": "our DFT code", "qualified_as": {"Sommerfeld coefficient": "since those have a gap"}, "values": {"Sommerfeld coefficient": 0.0}, "minus_measured": {"Sommerfeld coefficient": -5.9}, "volume_above_measured_percent": 7.2, "magnetic_order": "antiferromagnetic", "vCPU_hours": 3.3, "longest_run": "Our DFT code, r²SCAN+D3 relaxation (4 atoms, 490 k-points, spin-polarised, 12 steps): 57 s on 4 vCPUs (Intel Xeon)"}, {"method": "r²SCAN+D4's bands alone, averaged over about 0.1 eV", "program": "our DFT code", "qualified_as": {"Sommerfeld coefficient": "since those have a gap"}, "values": {"Sommerfeld coefficient": 0.0}, "minus_measured": {"Sommerfeld coefficient": -5.9}, "volume_above_measured_percent": 8.6, "magnetic_order": "antiferromagnetic, undecided", "vCPU_hours": 4.0, "longest_run": "Our DFT code, r²SCAN+D4 relaxation (16 atoms, 135 k-points, spin-polarised, 10 steps): 91 s on 16 vCPUs (Intel Xeon)"}, {"method": "r²SCAN+rVV10's bands alone, averaged over about 0.1 eV", "program": "our DFT code", "qualified_as": {"Sommerfeld coefficient": "since those have a gap"}, "values": {"Sommerfeld coefficient": 0.0}, "minus_measured": {"Sommerfeld coefficient": -5.9}, "volume_above_measured_percent": 6.8, "magnetic_order": "antiferromagnetic", "vCPU_hours": 3.6, "longest_run": "Our DFT code, r²SCAN+rVV10 relaxation (16 atoms, 128 k-points, spin-polarised, 9 steps): 70 s on 16 vCPUs (Intel Xeon)"}], "functionals with a Hubbard U": [{"method": "PBE+U's bands alone, averaged over about 0.1 eV", "program": "our DFT code", "qualified_as": {"Sommerfeld coefficient": "since those have a gap"}, "caution": "Some of these results are doubtful; see the notes after them.", "values": {"Sommerfeld coefficient": 0.0}, "minus_measured": {"Sommerfeld coefficient": -5.9}, "volume_above_measured_percent": 40.2, "magnetic_order": "antiferromagnetic", "vCPU_hours": 0.55, "longest_run": "Our DFT code, PBE+U search for the lowest filling of the orbitals (4 atoms, 32 k-points, spin-polarised, light settings): 41 s on 4 vCPUs (AMD EPYC)"}], "hybrid functionals": [{"method": "B3LYP's bands alone, averaged over about 0.1 eV", "program": "our DFT code", "qualified_as": {"Sommerfeld coefficient": "since those have a gap"}, "caution": "Some of these results are doubtful; see the notes after them.", "values": {"Sommerfeld coefficient": 0.0}, "minus_measured": {"Sommerfeld coefficient": -5.9}, "volume_above_measured_percent": 116.6, "magnetic_order": "antiferromagnetic", "vCPU_hours": 9.6, "longest_run": "Our DFT code, B3LYP relaxation (4 atoms, 128 k-points, spin-polarised, 25 steps): 9.9 min on 16 vCPUs (Intel Xeon)"}, {"method": "HSE06+D3's bands alone, averaged over about 0.1 eV", "program": "our DFT code", "qualified_as": {"Sommerfeld coefficient": "since those have a gap"}, "caution": "Some of these results are doubtful; see the notes after them.", "values": {"Sommerfeld coefficient": 0.0}, "minus_measured": {"Sommerfeld coefficient": -5.9}, "volume_above_measured_percent": 4.2, "magnetic_order": "antiferromagnetic", "vCPU_hours": 15, "longest_run": "Our DFT code, HSE06+D3 relaxation (8 atoms, 4×4×4 k-mesh, spin-polarised, 11 steps): 25 min on 16 vCPUs (Intel Xeon)", "notes_on_the_results": {"notes": ["Its relaxation moved far from the starting structure, so its bonding may differ from the real crystal's.", "D3's coefficients change steeply with this crystal's size, which may have given it a false cell, energy, modulus or magnetic order."]}}, {"method": "HSEsol's bands alone, averaged over about 0.1 eV", "program": "our DFT code", "qualified_as": {"Sommerfeld coefficient": "since those have a gap"}, "values": {"Sommerfeld coefficient": 0.0}, "minus_measured": {"Sommerfeld coefficient": -5.9}, "volume_above_measured_percent": 11.6, "magnetic_order": "antiferromagnetic", "vCPU_hours": 8.5, "longest_run": "Our DFT code, HSEsol relaxation (4 atoms, 128 k-points, spin-polarised, 8 steps): 4.9 min on 16 vCPUs (Intel Xeon)"}, {"method": "PBE0's bands alone, averaged over about 0.1 eV", "program": "our DFT code", "qualified_as": {"Sommerfeld coefficient": "since those have a gap"}, "caution": "Some of these results are doubtful; see the notes after them.", "values": {"Sommerfeld coefficient": 0.0}, "minus_measured": {"Sommerfeld coefficient": -5.9}, "volume_above_measured_percent": 26.7, "magnetic_order": "antiferromagnetic", "vCPU_hours": 6.1, "longest_run": "Our DFT code, PBE0 relaxation (8 atoms, 64 k-points, spin-polarised, 9 steps): 2.7 min on 16 vCPUs (AMD EPYC)"}, {"method": "r²SCAN0's bands alone, averaged over about 0.1 eV", "program": "our DFT code", "qualified_as": {"Sommerfeld coefficient": "since those have a gap"}, "values": {"Sommerfeld coefficient": 0.0}, "minus_measured": {"Sommerfeld coefficient": -5.9}, "volume_above_measured_percent": 18.6, "magnetic_order": "antiferromagnetic", "vCPU_hours": 5.7, "longest_run": "Our DFT code, r²SCAN0 relaxation (8 atoms, 64 k-points, spin-polarised, 8 steps): 1.8 min on 16 vCPUs (AMD EPYC)"}, {"method": "r²SCANh's bands alone, averaged over about 0.1 eV", "program": "our DFT code", "qualified_as": {"Sommerfeld coefficient": "since those have a gap"}, "values": {"Sommerfeld coefficient": 0.0}, "minus_measured": {"Sommerfeld coefficient": -5.9}, "volume_above_measured_percent": 16.2, "magnetic_order": "antiferromagnetic", "vCPU_hours": 6.2, "longest_run": "Our DFT code, r²SCANh relaxation (4 atoms, 128 k-points, spin-polarised, 7 steps): 3.4 min on 16 vCPUs (AMD EPYC)"}]}, "without_a_value": [{"methods": ["SCAN in VASP"], "why": "Our set-up doesn't run it."}], "notes_on_the_results": {"notes_on_several_methods": [{"methods": ["BLYP's bands alone, averaged over about 0.1 eV", "revPBE's bands alone, averaged over about 0.1 eV", "RPBE's bands alone, averaged over about 0.1 eV", "PBE+U's bands alone, averaged over about 0.1 eV", "B3LYP's bands alone, averaged over about 0.1 eV", "PBE0's bands alone, averaged over about 0.1 eV"], "note": "Its layers, chains or molecules are all but unbound in this functional, so its volume probably depends on where the relaxation stopped."}, {"methods": ["LAK's bands alone, averaged over about 0.1 eV", "B3LYP's bands alone, averaged over about 0.1 eV", "HSEsol's bands alone, averaged over about 0.1 eV", "PBE0's bands alone, averaged over about 0.1 eV", "r²SCAN0's bands alone, averaged over about 0.1 eV", "r²SCANh's bands alone, averaged over about 0.1 eV"], "note": "Its relaxed structure has space group Cmme."}]}}